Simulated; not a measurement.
{"formula": "GdPt", "space_group": "Pnma", "property": "magnetic order and moments", "units": {"net spin moment": "μB per formula unit"}, "notes": ["A real order can be non-collinear, or repeat over a longer distance than any of the few arrangements that are calculated.", "A measured moment includes the orbital part, which a calculation without spin–orbit coupling leaves out.", "The measured volume is a single paper's, mostly at room temperature, and other papers' can differ from it by 1 or 2%.", "A ground state's magnetic order is among collinear orders.", "A ground state's net spin moment is of the spins alone.", "A hybrid's magnetic order is among a few collinear orders from r²SCAN's search.", "The starting structure is a measured one from the Crystallography Open Database, with 8 atoms in the primitive cell.", "Each ground state has the lowest of a few collinear magnetic orders, which needn't be the real crystal's.", "A method without structure_from relaxed the crystal itself. Its time sums all of its runs on this crystal, with any search of magnetic orders. A method with structure_from starts from that ground state, whose runs its time leaves out, and so does one with relaxed_again_from, which then relaxes the crystal by its own method. Runs on elements and free atoms, which many crystals share, are mostly left out too. Machines differ, so like runs' times can differ severalfold. K-points are counted before symmetry."], "measured": [{"quantity": "magnetic order", "value": "ferromagnetic", "conditions": "at 2 K, by magnetisation and heat capacity, on a composite that is mostly GdPtIn", "source": "de Freitas et al., ACS Omega, 2025"}, {"quantity": "net moment", "value": 6.7, "conditions": "at 4.2 K, from the spontaneous magnetisation", "source": "from the paper “Magnetic properties and structures and equiatomic rare earth-platinum compounds RPt (R = Gd, Tb, Dy, Ho, Er, Tm)”"}], "calculated": {"the local density approximation": [{"method": "LDA", "program": "our DFT code", "qualified_as": {"magnetic order": "undecided", "net spin moment": "in its own antiferromagnetic order"}, "values": {"magnetic order": "antiferromagnetic", "net spin moment": 0.0}, "minus_measured": {"net spin moment": -6.7}, "volume_above_measured_percent": -4.6, "vCPU_hours": 1.4, "longest_run": "Our DFT code, LDA single point with band energies (16 atoms, 280 k-points, bands at 216 k-points, spin-polarised): 62 s on 16 vCPUs (AMD EPYC)"}], "GGAs": [{"method": "AM05", "program": "VASP 6.6.1", "qualified_as": {"magnetic order": "undecided"}, "values": {"magnetic order": "ferromagnetic", "net spin moment": 7.13}, "minus_measured": {"net spin moment": 0.43}, "volume_above_measured_percent": -1.7}, {"method": "BLYP", "program": "our DFT code", "qualified_as": {"magnetic order": "undecided", "net spin moment": "in its own antiferromagnetic order"}, "caution": "Some of these results are doubtful; see the notes after them.", "values": {"magnetic order": "antiferromagnetic", "net spin moment": 0.0}, "minus_measured": {"net spin moment": -6.7}, "volume_above_measured_percent": 8.9, "vCPU_hours": 1.2, "longest_run": "Our DFT code, BLYP single point (8 atoms, 480 k-points, spin-polarised): 43 s on 4 vCPUs (AMD EPYC)", "notes_on_the_results": {"notes": ["The order that is lowest in the list has no final run to set against this one, so the pattern of the opposed spins is in doubt."]}}, {"method": "PBE", "program": "VASP 6.6.1", "qualified_as": {"magnetic order": "undecided"}, "values": {"magnetic order": "ferromagnetic", "net spin moment": 7.14}, "minus_measured": {"net spin moment": 0.44}, "volume_above_measured_percent": 3.3}, {"method": "PBE", "program": "our DFT code", "qualified_as": {"magnetic order": "undecided", "net spin moment": "in its own antiferromagnetic order"}, "values": {"magnetic order": "antiferromagnetic", "net spin moment": 0.0}, "minus_measured": {"net spin moment": -6.7}, "volume_above_measured_percent": 3.1, "vCPU_hours": 1.4, "longest_run": "Our DFT code, PBE single point (8 atoms, 480 k-points, spin-polarised): 54 s on 4 vCPUs (AMD EPYC)"}, {"method": "PBEsol", "program": "our DFT code", "qualified_as": {"magnetic order": "undecided", "net spin moment": "in its own antiferromagnetic order"}, "values": {"magnetic order": "antiferromagnetic", "net spin moment": 0.0}, "minus_measured": {"net spin moment": -6.7}, "volume_above_measured_percent": -1.8, "vCPU_hours": 1.2, "longest_run": "Our DFT code, PBEsol relaxation (8 atoms, 480 k-points, spin-polarised, 4 steps): 46 s on 16 vCPUs (AMD EPYC)"}, {"method": "PBEsol", "program": "VASP 6.6.1", "qualified_as": {"magnetic order": "undecided"}, "values": {"magnetic order": "ferromagnetic", "net spin moment": 7.14}, "minus_measured": {"net spin moment": 0.44}, "volume_above_measured_percent": -1.7}, {"method": "revPBE", "program": "our DFT code", "qualified_as": {"magnetic order": "undecided"}, "values": {"magnetic order": "ferromagnetic", "net spin moment": 7.15}, "minus_measured": {"net spin moment": 0.45}, "volume_above_measured_percent": 5.3, "vCPU_hours": 1.6, "longest_run": "Our DFT code, revPBE single point with band energies (8 atoms, 576 k-points, bands at 220 k-points, spin-polarised): 58 s on 16 vCPUs (Intel Xeon)"}, {"method": "RPBE", "program": "our DFT code", "qualified_as": {"magnetic order": "undecided"}, "values": {"magnetic order": "ferromagnetic", "net spin moment": 7.15}, "minus_measured": {"net spin moment": 0.45}, "volume_above_measured_percent": 6.2, "vCPU_hours": 1.1, "longest_run": "Our DFT code, RPBE single point (8 atoms, 576 k-points, spin-polarised): 37 s on 16 vCPUs (AMD EPYC)"}], "GGAs with dispersion forces": [{"method": "BEEF-vdW", "program": "VASP 6.6.1", "qualified_as": {"magnetic order": "undecided"}, "values": {"magnetic order": "ferromagnetic", "net spin moment": 7.14}, "minus_measured": {"net spin moment": 0.44}, "volume_above_measured_percent": 5.7}, {"method": "optB86b-vdW", "program": "VASP 6.6.1", "qualified_as": {"magnetic order": "undecided"}, "values": {"magnetic order": "ferromagnetic", "net spin moment": 7.13}, "minus_measured": {"net spin moment": 0.43}, "volume_above_measured_percent": 0.5}, {"method": "optB88-vdW", "program": "VASP 6.6.1", "qualified_as": {"magnetic order": "undecided"}, "values": {"magnetic order": "ferromagnetic", "net spin moment": 7.12}, "minus_measured": {"net spin moment": 0.42}, "volume_above_measured_percent": 2.5}, {"method": "PBE+D3", "program": "our DFT code", "qualified_as": {"magnetic order": "undecided", "net spin moment": "in its own antiferromagnetic order"}, "values": {"magnetic order": "antiferromagnetic", "net spin moment": 0.0}, "minus_measured": {"net spin moment": -6.7}, "volume_above_measured_percent": -1.3, "vCPU_hours": 1.3, "longest_run": "Our DFT code, PBE+D3 relaxation (8 atoms, 480 k-points, spin-polarised, 4 steps): 57 s on 16 vCPUs (Intel Xeon)"}, {"method": "rev-vdW-DF2", "program": "VASP 6.6.1", "qualified_as": {"magnetic order": "undecided"}, "values": {"magnetic order": "ferromagnetic", "net spin moment": 7.13}, "minus_measured": {"net spin moment": 0.43}, "volume_above_measured_percent": 0.9}, {"method": "revPBE+D3", "program": "our DFT code", "qualified_as": {"magnetic order": "undecided", "net spin moment": "in its own antiferromagnetic order"}, "values": {"magnetic order": "antiferromagnetic", "net spin moment": 0.0}, "minus_measured": {"net spin moment": -6.7}, "volume_above_measured_percent": -2.9, "vCPU_hours": 1.2, "longest_run": "Our DFT code, revPBE+D3 single point (8 atoms, 480 k-points, spin-polarised): 50 s on 4 vCPUs (AMD EPYC)"}, {"method": "rVV10", "program": "VASP 6.6.1", "qualified_as": {"magnetic order": "undecided"}, "values": {"magnetic order": "ferromagnetic", "net spin moment": 7.14}, "minus_measured": {"net spin moment": 0.44}, "volume_above_measured_percent": 5.3}, {"method": "vdW-DF-cx", "program": "VASP 6.6.1", "qualified_as": {"magnetic order": "undecided"}, "values": {"magnetic order": "ferromagnetic", "net spin moment": 7.14}, "minus_measured": {"net spin moment": 0.44}, "volume_above_measured_percent": -1.1}, {"method": "vdW-DF2", "program": "VASP 6.6.1", "qualified_as": {"magnetic order": "undecided", "net spin moment": "in its own antiferromagnetic order"}, "values": {"magnetic order": "antiferromagnetic", "net spin moment": 0.0}, "minus_measured": {"net spin moment": -6.7}, "volume_above_measured_percent": 13.0}, {"method": "vdW-DF3-opt2", "program": "VASP 6.6.1", "qualified_as": {"magnetic order": "undecided"}, "values": {"magnetic order": "ferromagnetic", "net spin moment": 7.13}, "minus_measured": {"net spin moment": 0.43}, "volume_above_measured_percent": 0.5}], "meta-GGAs": [{"method": "LAK", "program": "VASP 6.6.1", "values": {"magnetic order": "ferromagnetic", "net spin moment": 7.42}, "minus_measured": {"net spin moment": 0.72}, "volume_above_measured_percent": 7.0}, {"method": "r²SCAN", "program": "our DFT code", "values": {"magnetic order": "ferromagnetic", "net spin moment": 7.29}, "minus_measured": {"net spin moment": 0.59}, "volume_above_measured_percent": 1.6, "vCPU_hours": 2.4, "longest_run": "Our DFT code, r²SCAN single point (16 atoms, 96 k-points, spin-polarised, light settings): 81 s on 16 vCPUs (Intel Xeon)"}, {"method": "r²SCAN", "program": "VASP 6.6.1", "values": {"magnetic order": "ferromagnetic", "net spin moment": 7.26}, "minus_measured": {"net spin moment": 0.56}, "volume_above_measured_percent": 1.5}, {"method": "r²SCAN", "program": "ABINIT 10.8.3", "qualified_as": {"magnetic order": "undecided"}, "values": {"magnetic order": "ferromagnetic", "net spin moment": 7.27}, "minus_measured": {"net spin moment": 0.57}, "volume_above_measured_percent": 2.3}, {"method": "r²SCAN+D3", "program": "our DFT code", "qualified_as": {"magnetic order": "undecided"}, "values": {"magnetic order": "ferromagnetic", "net spin moment": 7.29}, "minus_measured": {"net spin moment": 0.59}, "volume_above_measured_percent": -0.3, "vCPU_hours": 1.9, "longest_run": "Our DFT code, r²SCAN+D3 single point (16 atoms, 96 k-points, spin-polarised, light settings): 54 s on 16 vCPUs (Intel Xeon)"}, {"method": "r²SCAN+D4", "program": "our DFT code", "qualified_as": {"magnetic order": "undecided"}, "values": {"magnetic order": "ferromagnetic", "net spin moment": 7.29}, "minus_measured": {"net spin moment": 0.59}, "volume_above_measured_percent": 0.6, "vCPU_hours": 1.5, "longest_run": "Our DFT code, r²SCAN+D4 relaxation (8 atoms, 480 k-points, spin-polarised, 4 steps): 47 s on 16 vCPUs (Intel Xeon)"}, {"method": "r²SCAN+rVV10", "program": "our DFT code", "qualified_as": {"magnetic order": "undecided"}, "values": {"magnetic order": "ferromagnetic", "net spin moment": 7.29}, "minus_measured": {"net spin moment": 0.59}, "volume_above_measured_percent": 0.0, "vCPU_hours": 1.6, "longest_run": "Our DFT code, r²SCAN+rVV10 relaxation (8 atoms, 480 k-points, spin-polarised, 4 steps): 57 s on 16 vCPUs (AMD EPYC)"}], "hybrid functionals": [{"method": "B3LYP", "program": "our DFT code", "qualified_as": {"magnetic order": "undecided"}, "values": {"magnetic order": "ferromagnetic", "net spin moment": 7.09}, "minus_measured": {"net spin moment": 0.39}, "volume_above_measured_percent": 6.5, "vCPU_hours": 15, "longest_run": "Our DFT code, B3LYP relaxation (8 atoms, 90 k-points, spin-polarised, 6 steps): 21 min on 16 vCPUs (AMD EPYC)"}, {"method": "HSE06", "program": "our DFT code", "qualified_as": {"magnetic order": "undecided"}, "values": {"magnetic order": "ferromagnetic", "net spin moment": 7.16}, "minus_measured": {"net spin moment": 0.46}, "volume_above_measured_percent": 2.2, "vCPU_hours": 12, "longest_run": "Our DFT code, HSE06 relaxation (8 atoms, 90 k-points, spin-polarised, 5 steps): 17 min on 16 vCPUs (AMD EPYC)"}, {"method": "HSE06+D3", "program": "our DFT code", "qualified_as": {"magnetic order": "undecided"}, "values": {"magnetic order": "ferromagnetic", "net spin moment": 7.15}, "minus_measured": {"net spin moment": 0.45}, "volume_above_measured_percent": -3.7, "vCPU_hours": 16, "longest_run": "Our DFT code, HSE06+D3 relaxation (8 atoms, 90 k-points, spin-polarised, 7 steps): 25 min on 16 vCPUs (Intel Xeon)"}, {"method": "HSEsol", "program": "our DFT code", "qualified_as": {"magnetic order": "undecided"}, "values": {"magnetic order": "ferromagnetic", "net spin moment": 7.15}, "minus_measured": {"net spin moment": 0.45}, "volume_above_measured_percent": -0.9, "vCPU_hours": 12, "longest_run": "Our DFT code, HSEsol relaxation (8 atoms, 90 k-points, spin-polarised, 6 steps): 18 min on 16 vCPUs (Intel Xeon)"}, {"method": "PBE0", "program": "our DFT code", "qualified_as": {"magnetic order": "undecided"}, "values": {"magnetic order": "ferromagnetic", "net spin moment": 7.16}, "minus_measured": {"net spin moment": 0.46}, "volume_above_measured_percent": 2.3, "vCPU_hours": 15, "longest_run": "Our DFT code, PBE0 relaxation (8 atoms, 90 k-points, spin-polarised, 5 steps): 15 min on 16 vCPUs (AMD EPYC)"}, {"method": "r²SCAN0", "program": "our DFT code", "qualified_as": {"magnetic order": "undecided"}, "values": {"magnetic order": "ferromagnetic", "net spin moment": 7.24}, "minus_measured": {"net spin moment": 0.54}, "volume_above_measured_percent": 1.7, "vCPU_hours": 14, "longest_run": "Our DFT code, r²SCAN0 relaxation (8 atoms, 90 k-points, spin-polarised, 5 steps): 15 min on 16 vCPUs (AMD EPYC)"}, {"method": "r²SCANh", "program": "our DFT code", "qualified_as": {"magnetic order": "undecided"}, "values": {"magnetic order": "ferromagnetic", "net spin moment": 7.22}, "minus_measured": {"net spin moment": 0.52}, "volume_above_measured_percent": 1.5, "vCPU_hours": 12, "longest_run": "Our DFT code, r²SCANh relaxation (8 atoms, 90 k-points, spin-polarised, 4 steps): 12 min on 16 vCPUs (Intel Xeon)"}]}, "without_a_value": [{"methods": ["SCAN in VASP"], "why": "Our set-up doesn't run it."}, {"methods": ["revTPSS in VASP"], "why": "Our set-up doesn't run it."}, {"methods": ["MS2 in VASP"], "why": "Our set-up doesn't run it."}, {"methods": ["r²SCAN-L in VASP"], "why": "Our set-up doesn't run it."}, {"methods": ["OFR2 in VASP"], "why": "Our set-up doesn't run it."}]}